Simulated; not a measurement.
{"formula": "ZnSe", "space_group": "F-43m", "property": "zero-point shift of the gap", "units": {"zero-point shift of the gap": "meV"}, "notes": ["The starting structure is a measured one from the Crystallography Open Database, with 2 atoms in the primitive cell.", "A method without structure_from relaxed the crystal itself. Its time sums all of its runs on this crystal, with any search of magnetic orders. A method with structure_from starts from that ground state, whose runs its time leaves out, and so does one with relaxed_again_from, which then relaxes the crystal by its own method. Runs on elements and free atoms, which many crystals share, are mostly left out too. Machines differ, so like runs' times can differ severalfold. K-points are counted before symmetry."], "measured": [{"quantity": "zero-point shift of the gap", "value": -55, "conditions": "from extrapolating the gap's dependence on temperature", "source": "quoted by Miglio et al., arXiv:2011.12765, 2020"}], "calculated": {"with the shift by vibrations": [{"method": "r²SCAN's harmonic phonons, and in part a learned potential's expansion of a structure that it relaxed and DFT didn't", "program": "VASP 6.6.1; our DFT code; the learned potential PET-OMAD; the learned potential PET-MAD", "structure_from": "r²SCAN", "calculation": "the gap with temperature", "values": {"zero-point shift of the gap": -77.5}, "minus_measured": {"zero-point shift of the gap": -22.5}, "vCPU_hours": 3.6, "longest_run": "VASP, r²SCAN Allen–Heine–Cardona gap renormalisation with its ground state and finite-displacement supercells (54 atoms, 1 k-point, 28×28×28 interpolated q-mesh of the 2-atom cell): 13 min on 16 vCPUs (AMD EPYC)"}]}}